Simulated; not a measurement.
{"formula": "Ba2BiInSe5", "space_group": "Cmc2_1", "property": "cell", "units": {"volume": "Å³ per atom", "a": "Å", "b": "Å", "c": "Å"}, "notes": ["The measured volume is a single paper's, mostly at room temperature, and other papers' can differ from it by 1 or 2%.", "A calculated cell leaves out zero-point and thermal expansion, unless its method names them.", "The starting structure is a measured one from the Crystallography Open Database, with 18 atoms in the primitive cell.", "A method without structure_from relaxed the crystal itself. Its time sums all of its runs on this crystal, with any search of magnetic orders. A method with structure_from starts from that ground state, whose runs its time leaves out, and so does one with relaxed_again_from, which then relaxes the crystal by its own method. Runs on elements and free atoms, which many crystals share, are mostly left out too. Machines differ, so like runs' times can differ severalfold. K-points are counted before symmetry."], "measured": [{"quantity": "volume", "value": 30.29, "conditions": "at an unlisted temperature", "source": "Lin et al., Journal of Materials Chemistry, 2012; COD 7215114"}, {"quantity": "a", "value": 4.328, "conditions": "at an unlisted temperature", "source": "Lin et al., Journal of Materials Chemistry, 2012; COD 7215114"}, {"quantity": "b", "value": 19.117, "conditions": "at an unlisted temperature", "source": "Lin et al., Journal of Materials Chemistry, 2012; COD 7215114"}, {"quantity": "c", "value": 13.181, "conditions": "at an unlisted temperature", "source": "Lin et al., Journal of Materials Chemistry, 2012; COD 7215114"}], "calculated": {"the local density approximation": [{"method": "LDA", "program": "our DFT code", "values": {"volume": 28.58, "a": 4.262, "b": 18.722, "c": 12.895}, "minus_measured": {"volume": -1.71, "a": -0.066, "b": -0.395, "c": -0.286}, "volume_above_measured_percent": -5.6, "vCPU_hours": 0.43, "longest_run": "Our DFT code, LDA single point (18 atoms, 80 k-points): 88 s on 4 vCPUs (Intel Xeon)"}], "GGAs": [{"method": "AM05", "program": "VASP 6.6.1", "values": {"volume": 30.18, "a": 4.308, "b": 19.178, "c": 13.15}, "minus_measured": {"volume": -0.11, "a": -0.02, "b": 0.061, "c": -0.031}, "volume_above_measured_percent": -0.4}, {"method": "BLYP", "program": "our DFT code", "values": {"volume": 33.9, "a": 4.445, "b": 19.976, "c": 13.746}, "minus_measured": {"volume": 3.61, "a": 0.117, "b": 0.859, "c": 0.565}, "volume_above_measured_percent": 11.9, "vCPU_hours": 0.46, "longest_run": "Our DFT code, BLYP relaxation (18 atoms, 20 k-points, 9 steps): 1.9 min on 4 vCPUs (Intel Xeon)"}, {"method": "PBE", "program": "VASP 6.6.1", "values": {"volume": 31.54, "a": 4.362, "b": 19.456, "c": 13.38}, "minus_measured": {"volume": 1.25, "a": 0.034, "b": 0.339, "c": 0.199}, "volume_above_measured_percent": 4.1}, {"method": "PBE", "program": "our DFT code", "values": {"volume": 31.49, "a": 4.363, "b": 19.42, "c": 13.382}, "minus_measured": {"volume": 1.2, "a": 0.035, "b": 0.303, "c": 0.201}, "volume_above_measured_percent": 4.0, "vCPU_hours": 0.48, "longest_run": "Our DFT code, PBE relaxation (18 atoms, 20 k-points, 7 steps): 98 s on 4 vCPUs (Intel Xeon)"}, {"method": "PBEsol", "program": "our DFT code", "values": {"volume": 29.57, "a": 4.299, "b": 18.948, "c": 13.069}, "minus_measured": {"volume": -0.72, "a": -0.029, "b": -0.169, "c": -0.112}, "volume_above_measured_percent": -2.4, "vCPU_hours": 0.41, "longest_run": "Our DFT code, PBEsol relaxation (18 atoms, 20 k-points, 8 steps): 85 s on 4 vCPUs (Intel Xeon)"}, {"method": "PBEsol", "program": "VASP 6.6.1", "values": {"volume": 29.64, "a": 4.301, "b": 18.996, "c": 13.063}, "minus_measured": {"volume": -0.65, "a": -0.027, "b": -0.121, "c": -0.118}, "volume_above_measured_percent": -2.1}, {"method": "revPBE", "program": "our DFT code", "values": {"volume": 32.65, "a": 4.398, "b": 19.666, "c": 13.592}, "minus_measured": {"volume": 2.36, "a": 0.07, "b": 0.549, "c": 0.411}, "volume_above_measured_percent": 7.8, "vCPU_hours": 0.42, "longest_run": "Our DFT code, revPBE relaxation (18 atoms, 20 k-points, 8 steps): 1.7 min on 4 vCPUs (Intel Xeon)"}, {"method": "RPBE", "program": "our DFT code", "values": {"volume": 33.1, "a": 4.412, "b": 19.764, "c": 13.668}, "minus_measured": {"volume": 2.81, "a": 0.084, "b": 0.647, "c": 0.487}, "volume_above_measured_percent": 9.3, "vCPU_hours": 0.45, "longest_run": "Our DFT code, RPBE single point (18 atoms, 80 k-points): 1.7 min on 4 vCPUs (Intel Xeon)"}], "GGAs with dispersion forces": [{"method": "BEEF-vdW", "program": "VASP 6.6.1", "values": {"volume": 32.23, "a": 4.394, "b": 19.596, "c": 13.473}, "minus_measured": {"volume": 1.94, "a": 0.066, "b": 0.479, "c": 0.292}, "volume_above_measured_percent": 6.4}, {"method": "optB86b-vdW", "program": "VASP 6.6.1", "values": {"volume": 30.3, "a": 4.336, "b": 19.101, "c": 13.171}, "minus_measured": {"volume": 0.01, "a": 0.008, "b": -0.016, "c": -0.01}, "volume_above_measured_percent": 0.0}, {"method": "optB88-vdW", "program": "VASP 6.6.1", "values": {"volume": 30.91, "a": 4.358, "b": 19.251, "c": 13.265}, "minus_measured": {"volume": 0.62, "a": 0.03, "b": 0.134, "c": 0.084}, "volume_above_measured_percent": 2.0}, {"method": "PBE+D3", "program": "our DFT code", "values": {"volume": 29.94, "a": 4.318, "b": 19.015, "c": 13.13}, "minus_measured": {"volume": -0.35, "a": -0.01, "b": -0.102, "c": -0.051}, "volume_above_measured_percent": -1.2, "vCPU_hours": 0.35, "longest_run": "Our DFT code, PBE+D3 single point (18 atoms, 20 k-points, spin-polarised): 71 s on 4 vCPUs (Intel Xeon)"}, {"method": "rev-vdW-DF2", "program": "VASP 6.6.1", "values": {"volume": 30.43, "a": 4.341, "b": 19.143, "c": 13.185}, "minus_measured": {"volume": 0.14, "a": 0.013, "b": 0.026, "c": 0.004}, "volume_above_measured_percent": 0.5}, {"method": "revPBE+D3", "program": "our DFT code", "values": {"volume": 29.62, "a": 4.304, "b": 18.894, "c": 13.112}, "minus_measured": {"volume": -0.67, "a": -0.024, "b": -0.223, "c": -0.069}, "volume_above_measured_percent": -2.2, "vCPU_hours": 0.48, "longest_run": "Our DFT code, revPBE+D3 relaxation (18 atoms, 20 k-points, 7 steps): 96 s on 4 vCPUs (Intel Xeon)"}, {"method": "rVV10", "program": "VASP 6.6.1", "values": {"volume": 31.54, "a": 4.391, "b": 19.351, "c": 13.362}, "minus_measured": {"volume": 1.25, "a": 0.063, "b": 0.234, "c": 0.181}, "volume_above_measured_percent": 4.1}, {"method": "vdW-DF-cx", "program": "VASP 6.6.1", "values": {"volume": 29.78, "a": 4.319, "b": 18.97, "c": 13.086}, "minus_measured": {"volume": -0.51, "a": -0.009, "b": -0.147, "c": -0.095}, "volume_above_measured_percent": -1.7}, {"method": "vdW-DF2", "program": "VASP 6.6.1", "values": {"volume": 34.02, "a": 4.48, "b": 19.973, "c": 13.686}, "minus_measured": {"volume": 3.73, "a": 0.152, "b": 0.856, "c": 0.505}, "volume_above_measured_percent": 12.3}, {"method": "vdW-DF3-opt2", "program": "VASP 6.6.1", "values": {"volume": 30.21, "a": 4.334, "b": 19.082, "c": 13.151}, "minus_measured": {"volume": -0.08, "a": 0.006, "b": -0.035, "c": -0.03}, "volume_above_measured_percent": -0.3}], "meta-GGAs": [{"method": "LAK", "program": "VASP 6.6.1", "values": {"volume": 32.62, "a": 4.398, "b": 19.724, "c": 13.536}, "minus_measured": {"volume": 2.33, "a": 0.07, "b": 0.607, "c": 0.355}, "volume_above_measured_percent": 7.7}, {"method": "MS2", "program": "VASP 6.6.1", "values": {"volume": 30.59, "a": 4.33, "b": 19.232, "c": 13.222}, "minus_measured": {"volume": 0.3, "a": 0.002, "b": 0.115, "c": 0.041}, "volume_above_measured_percent": 1.0}, {"method": "revTPSS", "program": "VASP 6.6.1", "values": {"volume": 30.52, "a": 4.342, "b": 19.203, "c": 13.18}, "minus_measured": {"volume": 0.23, "a": 0.014, "b": 0.086, "c": -0.001}, "volume_above_measured_percent": 0.8}, {"method": "r²SCAN", "program": "our DFT code", "values": {"volume": 31.07, "a": 4.341, "b": 19.29, "c": 13.355}, "minus_measured": {"volume": 0.78, "a": 0.013, "b": 0.173, "c": 0.174}, "volume_above_measured_percent": 2.6, "vCPU_hours": 0.48, "longest_run": "Our DFT code, r²SCAN single point (18 atoms, 80 k-points): 73 s on 4 vCPUs (AMD EPYC)"}, {"method": "r²SCAN", "program": "VASP 6.6.1", "values": {"volume": 31.08, "a": 4.342, "b": 19.302, "c": 13.35}, "minus_measured": {"volume": 0.79, "a": 0.014, "b": 0.185, "c": 0.169}, "volume_above_measured_percent": 2.6}, {"method": "r²SCAN", "program": "ABINIT 10.8.3", "values": {"volume": 31.27, "a": 4.349, "b": 19.355, "c": 13.371}, "minus_measured": {"volume": 0.98, "a": 0.021, "b": 0.238, "c": 0.19}, "volume_above_measured_percent": 3.2}, {"method": "r²SCAN+D3", "program": "our DFT code", "values": {"volume": 30.38, "a": 4.322, "b": 19.101, "c": 13.248}, "minus_measured": {"volume": 0.09, "a": -0.006, "b": -0.016, "c": 0.067}, "volume_above_measured_percent": 0.3, "vCPU_hours": 0.46, "longest_run": "Our DFT code, r²SCAN+D3 single point (18 atoms, 20 k-points, spin-polarised): 93 s on 4 vCPUs (Intel Xeon)"}, {"method": "r²SCAN+D4", "program": "our DFT code", "values": {"volume": 30.61, "a": 4.329, "b": 19.163, "c": 13.284}, "minus_measured": {"volume": 0.32, "a": 0.001, "b": 0.046, "c": 0.103}, "volume_above_measured_percent": 1.0, "vCPU_hours": 0.48, "longest_run": "Our DFT code, r²SCAN+D4 single point (18 atoms, 80 k-points): 2.1 min on 4 vCPUs (Intel Xeon)"}, {"method": "r²SCAN+rVV10", "program": "our DFT code", "values": {"volume": 30.35, "a": 4.325, "b": 19.093, "c": 13.23}, "minus_measured": {"volume": 0.06, "a": -0.003, "b": -0.024, "c": 0.049}, "volume_above_measured_percent": 0.2, "vCPU_hours": 0.45, "longest_run": "Our DFT code, r²SCAN+rVV10 single point (18 atoms, 20 k-points, spin-polarised): 95 s on 4 vCPUs (Intel Xeon)"}, {"method": "SCAN", "program": "VASP 6.6.1", "values": {"volume": 30.9, "a": 4.338, "b": 19.297, "c": 13.287}, "minus_measured": {"volume": 0.61, "a": 0.01, "b": 0.18, "c": 0.106}, "volume_above_measured_percent": 2.0}], "hybrid functionals": [{"method": "B3LYP", "program": "our DFT code", "values": {"volume": 32.93, "a": 4.393, "b": 19.803, "c": 13.625}, "minus_measured": {"volume": 2.64, "a": 0.065, "b": 0.686, "c": 0.444}, "volume_above_measured_percent": 8.7, "vCPU_hours": 1.7, "longest_run": "Our DFT code, B3LYP relaxation (18 atoms, 10 k-points, 8 steps): 99 s on 16 vCPUs (AMD EPYC)"}, {"method": "HSE06", "program": "our DFT code", "values": {"volume": 30.95, "a": 4.325, "b": 19.306, "c": 13.345}, "minus_measured": {"volume": 0.66, "a": -0.003, "b": 0.189, "c": 0.164}, "volume_above_measured_percent": 2.2, "vCPU_hours": 1.4, "longest_run": "Our DFT code, r²SCAN single point with band energies (18 atoms, 20 k-points, bands at 14 k-points): 78 s on 4 vCPUs (Intel Xeon)"}, {"method": "HSE06", "program": "VASP 6.6.1", "values": {"volume": 30.92, "a": 4.32, "b": 19.329, "c": 13.332}, "minus_measured": {"volume": 0.63, "a": -0.008, "b": 0.212, "c": 0.151}, "volume_above_measured_percent": 2.1}, {"method": "HSE06+D3", "program": "our DFT code", "values": {"volume": 28.99, "a": 4.266, "b": 18.818, "c": 13.002}, "minus_measured": {"volume": -1.3, "a": -0.062, "b": -0.299, "c": -0.179}, "volume_above_measured_percent": -4.3, "vCPU_hours": 1.5, "longest_run": "Our DFT code, HSE06+D3 relaxation (18 atoms, 10 k-points, 9 steps): 1.8 min on 16 vCPUs (AMD EPYC)"}, {"method": "HSEsol", "program": "our DFT code", "values": {"volume": 29.7, "a": 4.284, "b": 19.001, "c": 13.135}, "minus_measured": {"volume": -0.59, "a": -0.044, "b": -0.116, "c": -0.046}, "volume_above_measured_percent": -2.0, "vCPU_hours": 5.5, "longest_run": "Our DFT code, HSEsol relaxation (18 atoms, 10 k-points, 6 steps): 8.4 min on 16 vCPUs (AMD EPYC)"}, {"method": "PBE0", "program": "our DFT code", "values": {"volume": 30.92, "a": 4.324, "b": 19.298, "c": 13.338}, "minus_measured": {"volume": 0.63, "a": -0.004, "b": 0.181, "c": 0.157}, "volume_above_measured_percent": 2.1, "vCPU_hours": 1.8, "longest_run": "Our DFT code, r²SCAN single point (18 atoms, 80 k-points): 2.0 min on 4 vCPUs (Intel Xeon)"}, {"method": "r²SCAN0", "program": "our DFT code", "values": {"volume": 30.79, "a": 4.32, "b": 19.252, "c": 13.325}, "minus_measured": {"volume": 0.5, "a": -0.008, "b": 0.135, "c": 0.144}, "volume_above_measured_percent": 1.6, "vCPU_hours": 1.6, "longest_run": "Our DFT code, r²SCAN0 relaxation (18 atoms, 10 k-points, 7 steps): 2.2 min on 16 vCPUs (AMD EPYC)"}, {"method": "r²SCANh", "program": "our DFT code", "values": {"volume": 30.96, "a": 4.333, "b": 19.284, "c": 13.34}, "minus_measured": {"volume": 0.67, "a": 0.005, "b": 0.167, "c": 0.159}, "volume_above_measured_percent": 2.2, "vCPU_hours": 1.4, "longest_run": "Our DFT code, r²SCAN single point with band energies (18 atoms, 20 k-points, bands at 14 k-points): 78 s on 4 vCPUs (Intel Xeon)"}]}, "without_a_value": [{"methods": ["r²SCAN-L in VASP"], "why": "Our set-up doesn't run it."}, {"methods": ["OFR2 in VASP"], "why": "Our set-up doesn't run it."}]}